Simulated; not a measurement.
{"formula": "MoO2", "space_group": "P2_1/c", "property": "formation and cohesive energy", "units": {"formation energy": "eV per atom", "cohesive energy": "eV per atom"}, "notes": ["A measured enthalpy of formation is usually for about 298 K, and from the elements in their standard states. It includes zero-point motion and the heat that the compound and its elements take up from 0 K, which a calculated formation energy leaves out.", "The starting structure is a calculated one from the Materials Project, with 12 atoms in the primitive cell.", "The ground states with a U are in r²SCAN+U (U = 2.7 eV on Mo) and PBE+U (U = 4.38 eV on Mo).", "Each ground state has the lowest of a few collinear magnetic orders, which needn't be the real crystal's.", "A method without structure_from relaxed the crystal itself. Its time sums all of its runs on this crystal, with any search of magnetic orders. A method with structure_from starts from that ground state, whose runs its time leaves out, and so does one with relaxed_again_from, which then relaxes the crystal by its own method. Runs on elements and free atoms, which many crystals share, are mostly left out too. Machines differ, so like runs' times can differ severalfold. K-points are counted before symmetry."], "measured": [{"quantity": "enthalpy of formation", "value": -2.031, "conditions": "at room temperature, taken here to be of the form with space group P2_1/c", "source": "quoted by Friedrich et al., arXiv:1811.08952, 2018"}, {"quantity": "cohesive energy", "value": 6.03, "conditions": "as an enthalpy, which we made from the first enthalpy of formation above and the elements' measured enthalpies of atomisation at 298 K", "source": "for the elements, McBride et al., NASA Glenn Coefficients for Calculating Thermodynamic Properties of Individual Species, 2002; Cox et al., CODATA Key Values for Thermodynamics, 1989", "remark": "Vibrations, and the free atoms' spin–orbit coupling, usually put such a value below the cohesive energy that is calculated without them, most of all with light or with heavy elements."}], "calculated": {"learned potentials": [{"method": "PET-OMATPES (a learned potential that was trained on r²SCAN), at its own relaxed structure and not DFT's", "program": "UPET 0.3.1; MACE 0.3.16; ASE 3.30", "qualified_as": {"formation energy": "in space group P4_2/mnm"}, "values": {"formation energy": -2.0}, "minus_measured": {"formation energy": 0.031}, "vCPU_hours": 2.2, "longest_run": "The learned potentials MACE-MPA-0, PET-MAD, PET-OMat and PET-OMATPES, relaxation in each (124 atoms): 5.5 min on 4 vCPUs (AMD EPYC)"}], "the local density approximation": [{"method": "LDA", "program": "our DFT code", "notes": ["Its PAW files were made for PBE, and in tests two programs' LDA formation energies typically differed by 0.01 eV per atom, and by 0.02 in oxides."], "values": {"formation energy": -2.321}, "minus_measured": {"formation energy": -0.29}, "magnetic_order": "none", "vCPU_hours": 0.27, "longest_run": "Our DFT code, LDA single point (12 atoms, 126 k-points, spin-polarised, light settings): 22 s on 4 vCPUs (Intel Xeon)"}], "GGAs": [{"method": "BLYP", "program": "our DFT code", "values": {"formation energy": -2.068}, "minus_measured": {"formation energy": -0.037}, "magnetic_order": "none", "vCPU_hours": 0.33, "longest_run": "Our DFT code, BLYP single point (12 atoms, 64 k-points, spin-polarised): 22 s on 4 vCPUs (Intel Xeon)"}, {"method": "PBE", "program": "VASP 6.6.1", "values": {"formation energy": -1.927}, "minus_measured": {"formation energy": 0.104}, "magnetic_order": "none"}, {"method": "PBE", "program": "our DFT code", "values": {"formation energy": -1.923}, "minus_measured": {"formation energy": 0.108}, "magnetic_order": "none", "vCPU_hours": 0.27, "longest_run": "Our DFT code, PBE single point (12 atoms, 64 k-points, spin-polarised): 17 s on 4 vCPUs (Intel Xeon)"}, {"method": "PBEsol", "program": "our DFT code", "values": {"formation energy": -2.024}, "minus_measured": {"formation energy": 0.007}, "magnetic_order": "none", "vCPU_hours": 0.32, "longest_run": "Our DFT code, PBEsol single point (12 atoms, 672 k-points): 54 s on 4 vCPUs (Intel Xeon)"}, {"method": "PBEsol", "program": "VASP 6.6.1", "values": {"formation energy": -2.033}, "minus_measured": {"formation energy": -0.002}, "magnetic_order": "none"}, {"method": "revPBE", "program": "our DFT code", "values": {"formation energy": -1.754}, "minus_measured": {"formation energy": 0.277}, "magnetic_order": "none", "vCPU_hours": 0.26, "longest_run": "Our DFT code, revPBE single point (12 atoms, 120 k-points, spin-polarised, light settings): 40 s on 4 vCPUs (Intel Xeon)"}, {"method": "RPBE", "program": "our DFT code", "values": {"formation energy": -1.739}, "minus_measured": {"formation energy": 0.292}, "magnetic_order": "none", "vCPU_hours": 0.31, "longest_run": "Our DFT code, RPBE single point (12 atoms, 120 k-points, spin-polarised, light settings): 27 s on 4 vCPUs (Intel Xeon)"}], "GGAs with dispersion forces": [{"method": "BEEF-vdW", "program": "VASP 6.6.1", "values": {"formation energy": -1.887}, "minus_measured": {"formation energy": 0.144}, "magnetic_order": "none"}, {"method": "optB86b-vdW", "program": "VASP 6.6.1", "values": {"formation energy": -2.109}, "minus_measured": {"formation energy": -0.078}, "magnetic_order": "none"}, {"method": "optB88-vdW", "program": "VASP 6.6.1", "values": {"formation energy": -2.197}, "minus_measured": {"formation energy": -0.166}, "magnetic_order": "none"}, {"method": "PBE+D3", "program": "our DFT code", "values": {"formation energy": -1.93}, "minus_measured": {"formation energy": 0.101}, "magnetic_order": "none", "vCPU_hours": 0.23, "longest_run": "Our DFT code, PBE+D3 single point (12 atoms, 120 k-points, spin-polarised, light settings): 27 s on 4 vCPUs (Intel Xeon)"}, {"method": "rev-vdW-DF2", "program": "VASP 6.6.1", "values": {"formation energy": -2.098}, "minus_measured": {"formation energy": -0.067}, "magnetic_order": "none"}, {"method": "revPBE+D3", "program": "our DFT code", "values": {"formation energy": -1.781}, "minus_measured": {"formation energy": 0.25}, "magnetic_order": "none", "vCPU_hours": 0.25, "longest_run": "Our DFT code, revPBE+D3 single point (12 atoms, 64 k-points, spin-polarised): 17 s on 4 vCPUs (Intel Xeon)"}, {"method": "rVV10", "program": "VASP 6.6.1", "values": {"formation energy": -2.132}, "minus_measured": {"formation energy": -0.101}, "magnetic_order": "none"}, {"method": "vdW-DF-cx", "program": "VASP 6.6.1", "values": {"formation energy": -2.049}, "minus_measured": {"formation energy": -0.018}, "magnetic_order": "none"}, {"method": "vdW-DF2", "program": "VASP 6.6.1", "values": {"formation energy": -2.252}, "minus_measured": {"formation energy": -0.221}, "magnetic_order": "none"}, {"method": "vdW-DF3-opt2", "program": "VASP 6.6.1", "values": {"formation energy": -2.138}, "minus_measured": {"formation energy": -0.107}, "magnetic_order": "none"}, {"method": "BEEF-vdW, with its ensemble's spread", "program": "VASP 6.6.1", "relaxed_again_from": "r²SCAN+U", "magnetic_order_of_its_ground_state": "ferromagnetic", "uncertainty_of_the_calculation": {"formation energy": 0.31}, "values": {"formation energy": -1.759}, "minus_measured": {"formation energy": 0.272}}], "meta-GGAs": [{"method": "LAK", "program": "VASP 6.6.1", "notes": ["The ground state's runs didn't search the filling of the open d or f shell, so a state of lower energy, perhaps with a gap, may have been missed."], "values": {"formation energy": -2.169}, "minus_measured": {"formation energy": -0.138}, "magnetic_order": "antiferromagnetic"}, {"method": "MS2", "program": "VASP 6.6.1", "values": {"formation energy": -1.967}, "minus_measured": {"formation energy": 0.064}, "magnetic_order": "none"}, {"method": "revTPSS", "program": "VASP 6.6.1", "notes": ["In our tests this functional took one or more elements, which it isn't run on, to energies that seem too low by over 0.1 eV per atom. A compound could do the same."], "values": {"formation energy": -1.894}, "minus_measured": {"formation energy": 0.137}, "magnetic_order": "none"}, {"method": "r²SCAN", "program": "our DFT code", "values": {"formation energy": -2.11, "cohesive energy": 5.88}, "minus_measured": {"formation energy": -0.079, "cohesive energy": -0.15}, "magnetic_order": "none", "vCPU_hours": 0.43, "longest_run": "Our DFT code, r²SCAN single point (12 atoms, 126 k-points, spin-polarised, light settings): 34 s on 4 vCPUs (Intel Xeon)"}, {"method": "r²SCAN", "program": "VASP 6.6.1", "values": {"formation energy": -2.125, "cohesive energy": 5.87}, "minus_measured": {"formation energy": -0.094, "cohesive energy": -0.16}, "magnetic_order": "none"}, {"method": "r²SCAN", "program": "ABINIT 10.8.3", "notes": ["With this program's PAW files, the formation energies of some oxides, nitrides and fluorides lay 0.04 to 0.07 eV per atom from another program's in tests."], "values": {"formation energy": -2.098}, "minus_measured": {"formation energy": -0.067}, "magnetic_order": "none"}, {"method": "r²SCAN+D3", "program": "our DFT code", "values": {"formation energy": -2.116}, "minus_measured": {"formation energy": -0.085}, "magnetic_order": "none", "vCPU_hours": 0.52, "longest_run": "Our DFT code, r²SCAN+D3 single point (12 atoms, 126 k-points, spin-polarised, light settings): 40 s on 4 vCPUs (Intel Xeon)"}, {"method": "r²SCAN+D4", "program": "our DFT code", "values": {"formation energy": -2.153}, "minus_measured": {"formation energy": -0.122}, "magnetic_order": "none", "vCPU_hours": 0.31, "longest_run": "Our DFT code, r²SCAN+D4 single point (12 atoms, 64 k-points, spin-polarised): 27 s on 4 vCPUs (Intel Xeon)"}, {"method": "r²SCAN+rVV10", "program": "our DFT code", "values": {"formation energy": -2.156, "cohesive energy": 6.06}, "minus_measured": {"formation energy": -0.125, "cohesive energy": 0.03}, "magnetic_order": "none", "vCPU_hours": 0.41, "longest_run": "Our DFT code, r²SCAN+rVV10 single point (12 atoms, 64 k-points, spin-polarised): 28 s on 4 vCPUs (Intel Xeon)"}, {"method": "SCAN", "program": "VASP 6.6.1", "values": {"formation energy": -2.115}, "minus_measured": {"formation energy": -0.084}, "magnetic_order": "none"}], "functionals with a Hubbard U": [{"method": "PBE+U", "program": "our DFT code", "is_fitted_to_such_measurements": true, "notes": ["The reference energies of O₂, F₂, Cl₂ and each metal with a U, and most values of U, were fitted to measured formation enthalpies, which may have included this crystal's."], "values": {"formation energy": -2.056}, "minus_measured": {"formation energy": -0.025}, "magnetic_order": "ferromagnetic", "vCPU_hours": 3.6, "longest_run": "Our DFT code, PBE+U search for the lowest filling of the orbitals (12 atoms, 3×3×3 k-mesh, spin-polarised, light settings): 4.0 min on 4 vCPUs (Intel Xeon)"}, {"method": "r²SCAN+U", "program": "our DFT code", "is_fitted_to_such_measurements": true, "notes": ["The reference energies of O₂, F₂, Cl₂ and each metal with a U, and most values of U, were fitted to measured formation enthalpies, which may have included this crystal's."], "values": {"formation energy": -2.053}, "minus_measured": {"formation energy": -0.022}, "magnetic_order": "ferromagnetic", "vCPU_hours": 4.5, "longest_run": "Our DFT code, r²SCAN+U search for the lowest filling of the orbitals (12 atoms, 3×3×3 k-mesh, spin-polarised, light settings): 3.0 min on 4 vCPUs (AMD EPYC)"}], "hybrid functionals": [{"method": "B3LYP", "program": "our DFT code", "values": {"formation energy": -2.086}, "minus_measured": {"formation energy": -0.055}, "magnetic_order": "antiferromagnetic", "vCPU_hours": 19, "longest_run": "Our DFT code, B3LYP single point (24 atoms, 48 k-points, spin-polarised): 6.5 min on 16 vCPUs (Intel Xeon)"}, {"method": "HSE06", "program": "our DFT code", "values": {"formation energy": -1.905}, "minus_measured": {"formation energy": 0.126}, "magnetic_order": "antiferromagnetic", "vCPU_hours": 16, "longest_run": "Our DFT code, HSE06 single point (24 atoms, 48 k-points, spin-polarised): 5.5 min on 16 vCPUs (AMD EPYC)"}, {"method": "HSE06+D3", "program": "our DFT code", "values": {"formation energy": -1.865}, "minus_measured": {"formation energy": 0.166}, "magnetic_order": "antiferromagnetic", "vCPU_hours": 16, "longest_run": "Our DFT code, HSE06 single point with band energies (24 atoms, 64 k-points, bands at 10 k-points, spin-polarised): 6.3 min on 16 vCPUs (AMD EPYC)"}, {"method": "HSEsol", "program": "our DFT code", "values": {"formation energy": -1.99}, "minus_measured": {"formation energy": 0.041}, "magnetic_order": "antiferromagnetic", "vCPU_hours": 40, "longest_run": "Our DFT code, HSEsol relaxation (24 atoms, 48 k-points, spin-polarised, 6 steps): 70 min on 16 vCPUs (AMD EPYC)"}, {"method": "PBE0", "program": "our DFT code", "values": {"formation energy": -1.917}, "minus_measured": {"formation energy": 0.114}, "magnetic_order": "antiferromagnetic", "vCPU_hours": 14, "longest_run": "Our DFT code, PBE0 single point (24 atoms, 48 k-points, spin-polarised): 6.2 min on 16 vCPUs (AMD EPYC)"}, {"method": "r²SCAN0", "program": "our DFT code", "values": {"formation energy": -2.071}, "minus_measured": {"formation energy": -0.04}, "magnetic_order": "antiferromagnetic", "vCPU_hours": 15, "longest_run": "Our DFT code, r²SCAN0 relaxation (12 atoms, 96 k-points, 10 steps): 7.4 min on 16 vCPUs (AMD EPYC)"}, {"method": "r²SCANh", "program": "our DFT code", "values": {"formation energy": -2.076}, "minus_measured": {"formation energy": -0.045}, "magnetic_order": "antiferromagnetic", "vCPU_hours": 25, "longest_run": "Our DFT code, r²SCANh relaxation (24 atoms, 48 k-points, spin-polarised, 6 steps): 28 min on 16 vCPUs (AMD EPYC)"}], "the RPA": [{"method": "RPA", "program": "VASP 6.6.1", "structure_from": "r²SCAN+U", "magnetic_order_of_its_ground_state": "ferromagnetic", "qualified_as": {"formation energy": "from bcc Mo and O₂ molecules"}, "uncertainty_of_the_calculation": {"formation energy": 0.04, "cohesive energy": 0.06}, "notes": ["In our tests on six magnetic compounds with O, S or F and no f element, VASP's RPA missed the measured formation enthalpies by 0.05 eV per atom on average (r²SCAN by 0.08), and bound NiO 0.12 too weakly.", "The RPA's orbitals, r²SCAN's and not PBEsol's, were chosen here partly because they matched measured energies and volumes slightly better, in tests that may have included this crystal."], "values": {"formation energy": -1.81, "cohesive energy": 5.56}, "minus_measured": {"formation energy": 0.22, "cohesive energy": -0.47}}]}, "without_a_value": [{"methods": ["AM05 in VASP"], "why": "It ran, and gave no value of this that we count. Its report says: Elemental O couldn't be calculated in AM05, so there is no formation energy."}, {"methods": ["r²SCAN-L in VASP"], "why": "Our set-up doesn't run it."}, {"methods": ["OFR2 in VASP"], "why": "Our set-up doesn't run it."}, {"methods": ["AFQMC on cohesion"], "why": "Our set-up doesn't run it: As it's set up here, AFQMC walks closed shells at one k-point, so it takes only an insulator without moments, and this crystal isn't one."}, {"methods": ["diffusion Monte Carlo on cohesion"], "why": "Our set-up doesn't run it: As it's set up here, diffusion Monte Carlo takes only an insulator without moments, and this crystal isn't one."}], "notes_on_the_results": {"notes_on_several_methods": [{"methods": ["BEEF-vdW, with its ensemble's spread", "PBE+U", "r²SCAN+U", "RPA"], "note": "Its relaxed structure has space group P4_2/mnm."}]}}